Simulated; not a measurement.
{"formula": "Ti5Si3", "space_group": "P6_3/mcm", "property": "formation and cohesive energy", "units": {"formation energy": "eV per atom", "cohesive energy": "eV per atom"}, "notes": ["A measured enthalpy of formation is usually for about 298 K, and from the elements in their standard states. It includes zero-point motion and the heat that the compound and its elements take up from 0 K, which a calculated formation energy leaves out.", "The measured volume is a single paper's, mostly at room temperature, and other papers' can differ from it by 1 or 2%.", "The starting structure is a measured one from the Crystallography Open Database, with 16 atoms in the primitive cell.", "Each ground state has the lowest of a few collinear magnetic orders, which needn't be the real crystal's.", "A method without structure_from relaxed the crystal itself. Its time sums all of its runs on this crystal, with any search of magnetic orders. A method with structure_from starts from that ground state, whose runs its time leaves out, and so does one with relaxed_again_from, which then relaxes the crystal by its own method. Runs on elements and free atoms, which many crystals share, are mostly left out too. Machines differ, so like runs' times can differ severalfold. K-points are counted before symmetry."], "measured": [{"quantity": "enthalpy of formation", "value": -0.767, "conditions": "give or take 0.021, taken here to be of the form with space group P6_3/mcm", "source": "quoted by Papadimitriou et al., Science and Technology of Advanced Materials, 2017"}, {"quantity": "cohesive energy", "value": 5.58, "conditions": "as an enthalpy, which we made from the first enthalpy of formation above and the elements' measured enthalpies of atomisation at 298 K", "source": "for the elements, Cox et al., CODATA Key Values for Thermodynamics, 1989", "remark": "Vibrations, and the free atoms' spin–orbit coupling, usually put such a value below the cohesive energy that is calculated without them, most of all with light or with heavy elements."}], "calculated": {"learned potentials": [{"method": "MACE-MPA-0 (a learned potential that was trained on PBE), at its own relaxed structure and not DFT's", "program": "UPET 0.3.1; MACE 0.3.16; ASE 3.30", "values": {"formation energy": -0.784}, "minus_measured": {"formation energy": -0.017}, "vCPU_hours": 0.27, "longest_run": "The learned potentials MACE-MPA-0, PET-MAD, PET-OMat and PET-OMATPES, relaxation in each (36 atoms): 43 s on 4 vCPUs (AMD EPYC)", "time_is_shared_with": ["PET-MAD", "PET-OMATPES", "PET-OMat"]}, {"method": "PET-MAD (a learned potential that was trained on r²SCAN), at its own relaxed structure and not DFT's", "program": "UPET 0.3.1; MACE 0.3.16; ASE 3.30", "values": {"formation energy": -0.814}, "minus_measured": {"formation energy": -0.047}, "vCPU_hours": 0.27, "longest_run": "The learned potentials MACE-MPA-0, PET-MAD, PET-OMat and PET-OMATPES, relaxation in each (36 atoms): 43 s on 4 vCPUs (AMD EPYC)", "time_is_shared_with": ["PET-OMATPES", "PET-OMat", "MACE-MPA-0"]}, {"method": "PET-OMat (a learned potential that was trained on PBE), at its own relaxed structure and not DFT's", "program": "UPET 0.3.1; MACE 0.3.16; ASE 3.30", "values": {"formation energy": -0.774}, "minus_measured": {"formation energy": -0.007}, "vCPU_hours": 0.27, "longest_run": "The learned potentials MACE-MPA-0, PET-MAD, PET-OMat and PET-OMATPES, relaxation in each (36 atoms): 43 s on 4 vCPUs (AMD EPYC)", "time_is_shared_with": ["PET-MAD", "PET-OMATPES", "MACE-MPA-0"]}, {"method": "PET-OMATPES (a learned potential that was trained on r²SCAN), at its own relaxed structure and not DFT's", "program": "UPET 0.3.1; MACE 0.3.16; ASE 3.30", "values": {"formation energy": -0.8}, "minus_measured": {"formation energy": -0.033}, "vCPU_hours": 0.27, "longest_run": "The learned potentials MACE-MPA-0, PET-MAD, PET-OMat and PET-OMATPES, relaxation in each (36 atoms): 43 s on 4 vCPUs (AMD EPYC)", "time_is_shared_with": ["PET-MAD", "PET-OMat", "MACE-MPA-0"]}], "the local density approximation": [{"method": "LDA", "program": "our DFT code", "notes": ["Its PAW files were made for PBE, and in tests two programs' LDA formation energies typically differed by 0.01 eV per atom, and by 0.02 in oxides."], "values": {"formation energy": -0.824}, "minus_measured": {"formation energy": -0.057}, "volume_above_measured_percent": -5.9, "magnetic_order": "none", "vCPU_hours": 0.11, "longest_run": "Our DFT code, LDA single point (16 atoms, 490 k-points): 18 s on 4 vCPUs (Intel Xeon)"}], "GGAs": [{"method": "AM05", "program": "VASP 6.6.1", "values": {"formation energy": -0.852}, "minus_measured": {"formation energy": -0.085}, "volume_above_measured_percent": -3.7, "magnetic_order": "none"}, {"method": "BLYP", "program": "our DFT code", "values": {"formation energy": -0.596}, "minus_measured": {"formation energy": 0.171}, "volume_above_measured_percent": 3.2, "magnetic_order": "none", "vCPU_hours": 0.53, "longest_run": "Our DFT code, BLYP single point (32 atoms, 126 k-points, spin-polarised, light settings): 34 s on 16 vCPUs (AMD EPYC)"}, {"method": "PBE", "program": "VASP 6.6.1", "values": {"formation energy": -0.774}, "minus_measured": {"formation energy": -0.007}, "volume_above_measured_percent": -0.5, "magnetic_order": "none"}, {"method": "PBE", "program": "our DFT code", "values": {"formation energy": -0.774}, "minus_measured": {"formation energy": -0.007}, "volume_above_measured_percent": -0.5, "magnetic_order": "none", "vCPU_hours": 0.49, "longest_run": "Our DFT code, PBE single point with band energies (16 atoms, 216 k-points, bands at 104 k-points): 29 s on 16 vCPUs (Intel Xeon)"}, {"method": "PBEsol", "program": "our DFT code", "values": {"formation energy": -0.829}, "minus_measured": {"formation energy": -0.062}, "volume_above_measured_percent": -3.4, "magnetic_order": "none", "vCPU_hours": 0.19, "longest_run": "Our DFT code, PBEsol relaxation (16 atoms, 200 k-points, 7 steps): 24 s on 4 vCPUs (Intel Xeon)"}, {"method": "PBEsol", "program": "VASP 6.6.1", "values": {"formation energy": -0.829}, "minus_measured": {"formation energy": -0.062}, "volume_above_measured_percent": -3.4, "magnetic_order": "none"}, {"method": "revPBE", "program": "our DFT code", "values": {"formation energy": -0.756}, "minus_measured": {"formation energy": 0.011}, "volume_above_measured_percent": 1.1, "magnetic_order": "none", "vCPU_hours": 0.42, "longest_run": "Our DFT code, revPBE relaxation (16 atoms, 200 k-points, 7 steps): 26 s on 4 vCPUs (Intel Xeon)"}, {"method": "RPBE", "program": "our DFT code", "values": {"formation energy": -0.749}, "minus_measured": {"formation energy": 0.018}, "volume_above_measured_percent": 1.6, "magnetic_order": "none", "vCPU_hours": 0.43, "longest_run": "Our DFT code, RPBE single point (16 atoms, 175 k-points, spin-polarised, light settings): 24 s on 4 vCPUs (Intel Xeon)"}], "GGAs with dispersion forces": [{"method": "BEEF-vdW", "program": "VASP 6.6.1", "values": {"formation energy": -0.758}, "minus_measured": {"formation energy": 0.009}, "volume_above_measured_percent": -1.1, "magnetic_order": "none"}, {"method": "optB86b-vdW", "program": "VASP 6.6.1", "values": {"formation energy": -0.772}, "minus_measured": {"formation energy": -0.005}, "volume_above_measured_percent": -1.9, "magnetic_order": "none"}, {"method": "optB88-vdW", "program": "VASP 6.6.1", "values": {"formation energy": -0.716}, "minus_measured": {"formation energy": 0.051}, "volume_above_measured_percent": -0.7, "magnetic_order": "none"}, {"method": "PBE+D3", "program": "our DFT code", "values": {"formation energy": -0.84}, "minus_measured": {"formation energy": -0.073}, "volume_above_measured_percent": -4.8, "magnetic_order": "none", "vCPU_hours": 0.43, "longest_run": "Our DFT code, PBE+D3 single point (32 atoms, 126 k-points, spin-polarised, light settings): 26 s on 16 vCPUs (AMD EPYC)"}, {"method": "rev-vdW-DF2", "program": "VASP 6.6.1", "values": {"formation energy": -0.765}, "minus_measured": {"formation energy": 0.002}, "volume_above_measured_percent": -1.8, "magnetic_order": "none"}, {"method": "revPBE+D3", "program": "our DFT code", "values": {"formation energy": -0.893}, "minus_measured": {"formation energy": -0.126}, "volume_above_measured_percent": -7.1, "magnetic_order": "none", "vCPU_hours": 0.36, "longest_run": "Our DFT code, revPBE+D3 relaxation (16 atoms, 200 k-points, 6 steps): 22 s on 4 vCPUs (Intel Xeon)"}, {"method": "rVV10", "program": "VASP 6.6.1", "values": {"formation energy": -0.686}, "minus_measured": {"formation energy": 0.081}, "volume_above_measured_percent": -0.2, "magnetic_order": "none"}, {"method": "vdW-DF-cx", "program": "VASP 6.6.1", "values": {"formation energy": -0.805}, "minus_measured": {"formation energy": -0.038}, "volume_above_measured_percent": -2.7, "magnetic_order": "none"}, {"method": "vdW-DF2", "program": "VASP 6.6.1", "values": {"formation energy": -0.53}, "minus_measured": {"formation energy": 0.237}, "volume_above_measured_percent": 3.7, "magnetic_order": "none"}, {"method": "vdW-DF3-opt2", "program": "VASP 6.6.1", "values": {"formation energy": -0.771}, "minus_measured": {"formation energy": -0.004}, "volume_above_measured_percent": -2.2, "magnetic_order": "none"}, {"method": "BEEF-vdW, with its ensemble's spread", "program": "VASP 6.6.1", "relaxed_again_from": "r²SCAN", "uncertainty_of_the_calculation": {"formation energy": 0.14}, "values": {"formation energy": -0.758}, "minus_measured": {"formation energy": 0.009}}], "meta-GGAs": [{"method": "LAK", "program": "VASP 6.6.1", "values": {"formation energy": -0.757}, "minus_measured": {"formation energy": 0.01}, "volume_above_measured_percent": 0.4, "magnetic_order": "none", "notes_on_the_results": {"notes": ["Its formation energy is from ω-Ti (space group P6/mmm, ferrimagnetic in LAK, unlike the real metal; LAK puts this form 16 meV per atom lower than hcp Ti) and Si (space group Fd-3m)."]}}, {"method": "MS2", "program": "VASP 6.6.1", "values": {"formation energy": -0.742}, "minus_measured": {"formation energy": 0.025}, "volume_above_measured_percent": -2.0, "magnetic_order": "none"}, {"method": "OFR2", "program": "VASP 6.6.1", "notes": ["In our tests this functional took one or more elements, which it isn't run on, to energies that seem too low by over 0.1 eV per atom. A compound could do the same."], "values": {"formation energy": -0.774}, "minus_measured": {"formation energy": -0.007}, "volume_above_measured_percent": -2.8, "magnetic_order": "none"}, {"method": "revTPSS", "program": "VASP 6.6.1", "notes": ["In our tests this functional took one or more elements, which it isn't run on, to energies that seem too low by over 0.1 eV per atom. A compound could do the same."], "values": {"formation energy": -0.867}, "minus_measured": {"formation energy": -0.1}, "volume_above_measured_percent": -2.9, "magnetic_order": "none"}, {"method": "r²SCAN", "program": "our DFT code", "notes": ["Its formation energy is from ω-Ti (space group P6/mmm, lower in r²SCAN than its usual form) and Si (space group Fd-3m)."], "values": {"formation energy": -0.802, "cohesive energy": 5.48}, "minus_measured": {"formation energy": -0.035, "cohesive energy": -0.1}, "volume_above_measured_percent": -1.5, "magnetic_order": "none", "vCPU_hours": 1.2, "longest_run": "Our DFT code, r²SCAN single point (32 atoms, 126 k-points, spin-polarised, light settings): 2.1 min on 16 vCPUs (Intel Xeon)"}, {"method": "r²SCAN", "program": "VASP 6.6.1", "notes": ["Its formation energy is from ω-Ti (space group P6/mmm, lower in r²SCAN than its usual form) and Si (space group Fd-3m)."], "values": {"formation energy": -0.801, "cohesive energy": 5.47}, "minus_measured": {"formation energy": -0.034, "cohesive energy": -0.11}, "volume_above_measured_percent": -1.5, "magnetic_order": "none"}, {"method": "r²SCAN", "program": "ABINIT 10.8.3", "notes": ["Its formation energy is from ω-Ti (space group P6/mmm, lower in r²SCAN than its usual form) and Si (space group Fd-3m)."], "values": {"formation energy": -0.797}, "minus_measured": {"formation energy": -0.03}, "volume_above_measured_percent": -1.0, "magnetic_order": "none"}, {"method": "r²SCAN+D3", "program": "our DFT code", "values": {"formation energy": -0.835}, "minus_measured": {"formation energy": -0.068}, "volume_above_measured_percent": -3.4, "magnetic_order": "none", "vCPU_hours": 0.67, "longest_run": "Our DFT code, r²SCAN+D3 single point (16 atoms, 175 k-points, spin-polarised, light settings): 59 s on 4 vCPUs (Intel Xeon)"}, {"method": "r²SCAN+D4", "program": "our DFT code", "values": {"formation energy": -0.821}, "minus_measured": {"formation energy": -0.054}, "volume_above_measured_percent": -2.2, "magnetic_order": "none", "vCPU_hours": 0.61, "longest_run": "Our DFT code, r²SCAN+D4 single point (16 atoms, 175 k-points, spin-polarised, light settings): 92 s on 4 vCPUs (Intel Xeon)"}, {"method": "r²SCAN+rVV10", "program": "our DFT code", "values": {"formation energy": -0.819, "cohesive energy": 5.7}, "minus_measured": {"formation energy": -0.052, "cohesive energy": 0.12}, "volume_above_measured_percent": -2.1, "magnetic_order": "none", "vCPU_hours": 1.1, "longest_run": "Our DFT code, r²SCAN+rVV10 single point (32 atoms, 126 k-points, spin-polarised, light settings): 2.1 min on 16 vCPUs (Intel Xeon)", "notes_on_the_results": {"notes": ["Its formation energy is from ω-Ti (space group P6/mmm, lower in r²SCAN+rVV10 than its usual form) and Si (space group Fd-3m)."]}}, {"method": "r²SCAN-L", "program": "VASP 6.6.1", "notes": ["In our tests this functional took one or more elements, which it isn't run on, to energies that seem too low by over 0.1 eV per atom. A compound could do the same."], "values": {"formation energy": -0.733}, "minus_measured": {"formation energy": 0.034}, "volume_above_measured_percent": -1.8, "magnetic_order": "none"}, {"method": "SCAN", "program": "VASP 6.6.1", "values": {"formation energy": -0.789}, "minus_measured": {"formation energy": -0.022}, "volume_above_measured_percent": -1.8, "magnetic_order": "none", "notes_on_the_results": {"notes": ["Its formation energy is from ω-Ti (space group P6/mmm, ferrimagnetic in SCAN, unlike the real metal; SCAN puts this form 27 meV per atom lower than hcp Ti) and Si (space group Fd-3m)."]}}], "hybrid functionals": [{"method": "HSE06", "program": "our DFT code", "values": {"formation energy": -0.826}, "minus_measured": {"formation energy": -0.059}, "volume_above_measured_percent": -2.7, "magnetic_order": "none", "vCPU_hours": 4.6, "longest_run": "Our DFT code, HSE06 relaxation (16 atoms, 80 k-points, 4 steps): 7.0 min on 16 vCPUs (Intel Xeon)", "notes_on_the_results": {"notes": ["Its formation energy is from ω-Ti (space group P6/mmm, ferrimagnetic in the lowest state that our search found in HSE06, unlike the real metal; HSE06 puts this form 38 meV per atom lower than hcp Ti) and Si (space group Fd-3m)."]}}, {"method": "HSE06", "program": "VASP 6.6.1", "values": {"formation energy": -0.823}, "minus_measured": {"formation energy": -0.056}, "volume_above_measured_percent": -2.4, "magnetic_order": "ferromagnetic", "notes_on_the_results": {"notes": ["Its formation energy is from ω-Ti (space group P6/mmm, antiferromagnetic in the lowest state that our search found in HSE06, unlike the real metal; HSE06 puts this form 54 meV per atom lower than hcp Ti) and Si (space group Fd-3m)."]}}, {"method": "HSE06+D3", "program": "our DFT code", "values": {"formation energy": -0.923}, "minus_measured": {"formation energy": -0.156}, "volume_above_measured_percent": -7.7, "magnetic_order": "none", "vCPU_hours": 4.0, "longest_run": "Our DFT code, HSE06+D3 relaxation (16 atoms, 80 k-points, 6 steps): 4.4 min on 16 vCPUs (AMD EPYC)", "notes_on_the_results": {"notes": ["Its formation energy is from ω-Ti (space group P6/mmm, ferrimagnetic in the lowest state that our search found in HSE06+D3, unlike the real metal; HSE06+D3 puts this form 37 meV per atom lower than hcp Ti) and Si (space group Fd-3m)."]}}, {"method": "HSEsol", "program": "our DFT code", "values": {"formation energy": -0.873}, "minus_measured": {"formation energy": -0.106}, "volume_above_measured_percent": -4.7, "magnetic_order": "none", "vCPU_hours": 4.3, "longest_run": "Our DFT code, HSEsol relaxation (16 atoms, 80 k-points, 5 steps): 4.1 min on 16 vCPUs (Intel Xeon)", "notes_on_the_results": {"notes": ["Its formation energy is from ω-Ti (space group P6/mmm, ferrimagnetic in the lowest state that our search found in HSEsol, unlike the real metal; HSEsol puts this form 27 meV per atom lower than hcp Ti) and Si (space group Fd-3m)."]}}, {"method": "r²SCAN0", "program": "our DFT code", "values": {"formation energy": -0.825}, "minus_measured": {"formation energy": -0.058}, "volume_above_measured_percent": -3.0, "magnetic_order": "ferromagnetic", "vCPU_hours": 11, "longest_run": "Our DFT code, r²SCAN0 single point (16 atoms, 80 k-points, spin-polarised): 13 min on 16 vCPUs (Intel Xeon)", "notes_on_the_results": {"notes": ["Its formation energy is from ω-Ti (space group P6/mmm, ferrimagnetic in the lowest state that our search found in r²SCAN0, unlike the real metal; r²SCAN0 puts this form 99 meV per atom lower than hcp Ti) and Si (space group Fd-3m)."]}}, {"method": "r²SCANh", "program": "our DFT code", "values": {"formation energy": -0.816}, "minus_measured": {"formation energy": -0.049}, "volume_above_measured_percent": -2.3, "magnetic_order": "none", "vCPU_hours": 4.7, "longest_run": "Our DFT code, r²SCANh single point (16 atoms, 80 k-points, spin-polarised): 7.5 min on 16 vCPUs (AMD EPYC)", "notes_on_the_results": {"notes": ["Its formation energy is from ω-Ti (space group P6/mmm, ferrimagnetic in the lowest state that our search found in r²SCANh, unlike the real metal; r²SCANh puts this form 41 meV per atom lower than hcp Ti) and Si (space group Fd-3m)."]}}], "the RPA": [{"method": "RPA", "program": "VASP 6.6.1", "structure_from": "r²SCAN", "qualified_as": {"formation energy": "from hcp Ti"}, "uncertainty_of_the_calculation": {"formation energy": 0.04, "cohesive energy": 0.38}, "notes": ["The RPA's orbitals, r²SCAN's and not PBEsol's, were chosen here partly because they matched measured energies and volumes slightly better, in tests that may have included this crystal."], "values": {"formation energy": -0.73, "cohesive energy": 5.28}, "minus_measured": {"formation energy": 0.04, "cohesive energy": -0.3}}]}, "without_a_value": [{"methods": ["AFQMC on cohesion, on r²SCAN in our DFT code"], "why": "Our set-up doesn't run it: As it's set up here, AFQMC walks closed shells at one k-point, so it takes only an insulator without moments, and this crystal isn't one."}, {"methods": ["diffusion Monte Carlo on cohesion, on r²SCAN in our DFT code"], "why": "Our set-up doesn't run it: As it's set up here, diffusion Monte Carlo takes only an insulator without moments, and this crystal isn't one."}]}